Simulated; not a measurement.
{"formula": "Ba3P3O10Cl", "space_group": "Pca2_1", "property": "cell", "units": {"volume": "Å³ per atom", "a": "Å", "b": "Å", "c": "Å"}, "notes": ["The measured volume is a single paper's, mostly at room temperature, and other papers' can differ from it by 1 or 2%.", "A calculated cell leaves out zero-point and thermal expansion, unless its method names them.", "The starting structure is a measured one from the Crystallography Open Database, with 68 atoms in the primitive cell.", "A method without structure_from relaxed the crystal itself. Its time sums all of its runs on this crystal, with any search of magnetic orders. A method with structure_from starts from that ground state, whose runs its time leaves out, and so does one with relaxed_again_from, which then relaxes the crystal by its own method. Runs on elements and free atoms, which many crystals share, are mostly left out too. Machines differ, so like runs' times can differ severalfold. K-points are counted before symmetry."], "measured": [{"quantity": "volume", "value": 16.64, "conditions": "at an unlisted temperature", "source": "Yu et al., Journal of the American Chemical Society, 2013; COD 4120694"}, {"quantity": "a", "value": 14.277, "conditions": "at an unlisted temperature", "source": "Yu et al., Journal of the American Chemical Society, 2013; COD 4120694"}, {"quantity": "b", "value": 5.597, "conditions": "at an unlisted temperature", "source": "Yu et al., Journal of the American Chemical Society, 2013; COD 4120694"}, {"quantity": "c", "value": 14.159, "conditions": "at an unlisted temperature", "source": "Yu et al., Journal of the American Chemical Society, 2013; COD 4120694"}], "calculated": {"the local density approximation": [{"method": "LDA", "program": "our DFT code", "values": {"volume": 15.65, "a": 13.971, "b": 5.461, "c": 13.951}, "minus_measured": {"volume": -0.99, "a": -0.306, "b": -0.136, "c": -0.208}, "volume_above_measured_percent": -5.9, "vCPU_hours": 2.0, "longest_run": "Our DFT code, LDA single point with band energies (68 atoms, 12 k-points, bands at 68 k-points): 3.1 min on 16 vCPUs (Intel Xeon)"}], "GGAs": [{"method": "AM05", "program": "VASP 6.6.1", "values": {"volume": 16.79, "a": 14.313, "b": 5.597, "c": 14.256}, "minus_measured": {"volume": 0.15, "a": 0.036, "b": 0.0, "c": 0.097}, "volume_above_measured_percent": 0.9}, {"method": "BLYP", "program": "our DFT code", "values": {"volume": 18.05, "a": 14.682, "b": 5.752, "c": 14.534}, "minus_measured": {"volume": 1.41, "a": 0.405, "b": 0.155, "c": 0.375}, "volume_above_measured_percent": 8.5, "vCPU_hours": 1.6, "longest_run": "Our DFT code, BLYP single point with band energies (68 atoms, 8 k-points, bands at 24 k-points): 1.7 min on 16 vCPUs (Intel Xeon)"}, {"method": "PBE", "program": "VASP 6.6.1", "values": {"volume": 17.32, "a": 14.463, "b": 5.66, "c": 14.385}, "minus_measured": {"volume": 0.68, "a": 0.186, "b": 0.063, "c": 0.226}, "volume_above_measured_percent": 4.1}, {"method": "PBE", "program": "our DFT code", "values": {"volume": 17.33, "a": 14.467, "b": 5.661, "c": 14.388}, "minus_measured": {"volume": 0.69, "a": 0.19, "b": 0.064, "c": 0.229}, "volume_above_measured_percent": 4.1, "vCPU_hours": 1.8, "longest_run": "Our DFT code, PBE single point with band energies (68 atoms, 8 k-points, bands at 24 k-points): 2.6 min on 16 vCPUs (Intel Xeon)"}, {"method": "PBEsol", "program": "our DFT code", "values": {"volume": 16.4, "a": 14.191, "b": 5.551, "c": 14.162}, "minus_measured": {"volume": -0.24, "a": -0.086, "b": -0.046, "c": 0.003}, "volume_above_measured_percent": -1.4, "vCPU_hours": 1.7, "longest_run": "Our DFT code, PBEsol single point with band energies (68 atoms, 8 k-points, bands at 19 k-points): 2.0 min on 16 vCPUs (Intel Xeon)"}, {"method": "PBEsol", "program": "VASP 6.6.1", "values": {"volume": 16.41, "a": 14.188, "b": 5.553, "c": 14.161}, "minus_measured": {"volume": -0.23, "a": -0.089, "b": -0.044, "c": 0.002}, "volume_above_measured_percent": -1.4}, {"method": "revPBE", "program": "our DFT code", "values": {"volume": 18.09, "a": 14.692, "b": 5.74, "c": 14.589}, "minus_measured": {"volume": 1.45, "a": 0.415, "b": 0.143, "c": 0.43}, "volume_above_measured_percent": 8.7, "vCPU_hours": 1.7, "longest_run": "Our DFT code, revPBE single point with band energies (68 atoms, 8 k-points, bands at 24 k-points): 2.8 min on 16 vCPUs (AMD EPYC)"}, {"method": "RPBE", "program": "our DFT code", "values": {"volume": 18.34, "a": 14.76, "b": 5.766, "c": 14.655}, "minus_measured": {"volume": 1.7, "a": 0.483, "b": 0.169, "c": 0.496}, "volume_above_measured_percent": 10.2, "vCPU_hours": 1.3, "longest_run": "Our DFT code, RPBE single point (68 atoms, 32 k-points): 85 s on 16 vCPUs (AMD EPYC)"}], "GGAs with dispersion forces": [{"method": "BEEF-vdW", "program": "VASP 6.6.1", "values": {"volume": 17.54, "a": 14.518, "b": 5.692, "c": 14.435}, "minus_measured": {"volume": 0.9, "a": 0.241, "b": 0.095, "c": 0.276}, "volume_above_measured_percent": 5.4}, {"method": "optB86b-vdW", "program": "VASP 6.6.1", "values": {"volume": 16.52, "a": 14.203, "b": 5.574, "c": 14.189}, "minus_measured": {"volume": -0.12, "a": -0.074, "b": -0.023, "c": 0.03}, "volume_above_measured_percent": -0.7}, {"method": "optB88-vdW", "program": "VASP 6.6.1", "values": {"volume": 16.66, "a": 14.247, "b": 5.595, "c": 14.214}, "minus_measured": {"volume": 0.02, "a": -0.03, "b": -0.002, "c": 0.055}, "volume_above_measured_percent": 0.1}, {"method": "PBE+D3", "program": "our DFT code", "values": {"volume": 16.71, "a": 14.266, "b": 5.596, "c": 14.232}, "minus_measured": {"volume": 0.07, "a": -0.011, "b": -0.001, "c": 0.073}, "volume_above_measured_percent": 0.4, "vCPU_hours": 1.6, "longest_run": "Our DFT code, PBE+D3 relaxation (68 atoms, 8 k-points, 7 steps): 92 s on 16 vCPUs (Intel Xeon)"}, {"method": "rev-vdW-DF2", "program": "VASP 6.6.1", "values": {"volume": 16.6, "a": 14.23, "b": 5.586, "c": 14.201}, "minus_measured": {"volume": -0.04, "a": -0.047, "b": -0.011, "c": 0.042}, "volume_above_measured_percent": -0.2}, {"method": "revPBE+D3", "program": "our DFT code", "values": {"volume": 16.81, "a": 14.264, "b": 5.623, "c": 14.257}, "minus_measured": {"volume": 0.17, "a": -0.013, "b": 0.026, "c": 0.098}, "volume_above_measured_percent": 1.1, "vCPU_hours": 1.7, "longest_run": "Our DFT code, revPBE+D3 single point with band energies (68 atoms, 8 k-points, bands at 24 k-points): 2.8 min on 16 vCPUs (Intel Xeon)"}, {"method": "rVV10", "program": "VASP 6.6.1", "values": {"volume": 16.84, "a": 14.301, "b": 5.615, "c": 14.261}, "minus_measured": {"volume": 0.2, "a": 0.024, "b": 0.018, "c": 0.102}, "volume_above_measured_percent": 1.2}, {"method": "vdW-DF-cx", "program": "VASP 6.6.1", "values": {"volume": 16.42, "a": 14.173, "b": 5.56, "c": 14.17}, "minus_measured": {"volume": -0.22, "a": -0.104, "b": -0.037, "c": 0.011}, "volume_above_measured_percent": -1.3}, {"method": "vdW-DF2", "program": "VASP 6.6.1", "values": {"volume": 17.73, "a": 14.56, "b": 5.725, "c": 14.461}, "minus_measured": {"volume": 1.09, "a": 0.283, "b": 0.128, "c": 0.302}, "volume_above_measured_percent": 6.5}, {"method": "vdW-DF3-opt2", "program": "VASP 6.6.1", "values": {"volume": 16.47, "a": 14.189, "b": 5.571, "c": 14.167}, "minus_measured": {"volume": -0.17, "a": -0.088, "b": -0.026, "c": 0.008}, "volume_above_measured_percent": -1.0}], "meta-GGAs": [{"method": "LAK", "program": "VASP 6.6.1", "values": {"volume": 16.88, "a": 14.319, "b": 5.636, "c": 14.22}, "minus_measured": {"volume": 0.24, "a": 0.042, "b": 0.039, "c": 0.061}, "volume_above_measured_percent": 1.4}, {"method": "MS2", "program": "VASP 6.6.1", "values": {"volume": 16.67, "a": 14.247, "b": 5.604, "c": 14.202}, "minus_measured": {"volume": 0.03, "a": -0.03, "b": 0.007, "c": 0.043}, "volume_above_measured_percent": 0.2}, {"method": "revTPSS", "program": "VASP 6.6.1", "values": {"volume": 16.83, "a": 14.304, "b": 5.609, "c": 14.261}, "minus_measured": {"volume": 0.19, "a": 0.027, "b": 0.012, "c": 0.102}, "volume_above_measured_percent": 1.1}, {"method": "r²SCAN", "program": "our DFT code", "values": {"volume": 16.71, "a": 14.265, "b": 5.607, "c": 14.203}, "minus_measured": {"volume": 0.07, "a": -0.012, "b": 0.01, "c": 0.044}, "volume_above_measured_percent": 0.4, "vCPU_hours": 1.4, "longest_run": "Our DFT code, r²SCAN single point (68 atoms, 32 k-points): 95 s on 16 vCPUs (AMD EPYC)"}, {"method": "r²SCAN", "program": "VASP 6.6.1", "values": {"volume": 16.7, "a": 14.265, "b": 5.608, "c": 14.198}, "minus_measured": {"volume": 0.06, "a": -0.012, "b": 0.011, "c": 0.039}, "volume_above_measured_percent": 0.4}, {"method": "r²SCAN", "program": "ABINIT 10.8.3", "values": {"volume": 16.85, "a": 14.31, "b": 5.626, "c": 14.233}, "minus_measured": {"volume": 0.21, "a": 0.033, "b": 0.029, "c": 0.074}, "volume_above_measured_percent": 1.3}, {"method": "r²SCAN+D3", "program": "our DFT code", "values": {"volume": 16.44, "a": 14.186, "b": 5.574, "c": 14.14}, "minus_measured": {"volume": -0.2, "a": -0.091, "b": -0.023, "c": -0.019}, "volume_above_measured_percent": -1.2, "vCPU_hours": 1.5, "longest_run": "Our DFT code, r²SCAN+D3 single point (68 atoms, 8 k-points, spin-polarised): 1.7 min on 16 vCPUs (AMD EPYC)"}, {"method": "r²SCAN+D4", "program": "our DFT code", "values": {"volume": 16.49, "a": 14.202, "b": 5.579, "c": 14.152}, "minus_measured": {"volume": -0.15, "a": -0.075, "b": -0.018, "c": -0.007}, "volume_above_measured_percent": -0.9, "vCPU_hours": 1.2, "longest_run": "Our DFT code, r²SCAN+D4 single point (68 atoms, 32 k-points): 90 s on 16 vCPUs (Intel Xeon)"}, {"method": "r²SCAN+rVV10", "program": "our DFT code", "values": {"volume": 16.36, "a": 14.157, "b": 5.565, "c": 14.117}, "minus_measured": {"volume": -0.28, "a": -0.12, "b": -0.032, "c": -0.042}, "volume_above_measured_percent": -1.7, "vCPU_hours": 2.6, "longest_run": "Our DFT code, r²SCAN+rVV10 single point with band energies (68 atoms, 8 k-points, bands at 68 k-points): 5.6 min on 16 vCPUs (AMD EPYC)"}, {"method": "SCAN", "program": "VASP 6.6.1", "values": {"volume": 16.59, "a": 14.24, "b": 5.59, "c": 14.171}, "minus_measured": {"volume": -0.05, "a": -0.037, "b": -0.007, "c": 0.012}, "volume_above_measured_percent": -0.3}], "hybrid functionals": [{"method": "B3LYP", "program": "our DFT code", "values": {"volume": 17.48, "a": 14.515, "b": 5.699, "c": 14.371}, "minus_measured": {"volume": 0.84, "a": 0.238, "b": 0.102, "c": 0.212}, "volume_above_measured_percent": 5.1, "vCPU_hours": 4.0, "longest_run": "Our DFT code, B3LYP relaxation (68 atoms, 4 k-points, 8 steps): 2.7 min on 32 vCPUs (AMD EPYC)"}, {"method": "HSE06", "program": "our DFT code", "values": {"volume": 16.91, "a": 14.343, "b": 5.625, "c": 14.25}, "minus_measured": {"volume": 0.27, "a": 0.066, "b": 0.028, "c": 0.091}, "volume_above_measured_percent": 1.6, "vCPU_hours": 4.7, "longest_run": "Our DFT code, HSE06 relaxation (68 atoms, 4 k-points, 9 steps): 4.2 min on 32 vCPUs (AMD EPYC)"}, {"method": "HSE06", "program": "VASP 6.6.1", "values": {"volume": 16.9, "a": 14.341, "b": 5.623, "c": 14.25}, "minus_measured": {"volume": 0.26, "a": 0.064, "b": 0.026, "c": 0.091}, "volume_above_measured_percent": 1.6}, {"method": "HSE06+D3", "program": "our DFT code", "values": {"volume": 16.19, "a": 14.114, "b": 5.544, "c": 14.073}, "minus_measured": {"volume": -0.45, "a": -0.163, "b": -0.053, "c": -0.086}, "volume_above_measured_percent": -2.7, "vCPU_hours": 5.4, "longest_run": "Our DFT code, r²SCAN+rVV10 single point with band energies (68 atoms, 8 k-points, bands at 68 k-points): 8.3 min on 16 vCPUs (AMD EPYC)"}, {"method": "HSEsol", "program": "our DFT code", "values": {"volume": 16.25, "a": 14.14, "b": 5.549, "c": 14.083}, "minus_measured": {"volume": -0.39, "a": -0.137, "b": -0.048, "c": -0.076}, "volume_above_measured_percent": -2.3, "vCPU_hours": 14, "longest_run": "Our DFT code, HSEsol relaxation (68 atoms, 4 k-points, 8 steps): 18 min on 32 vCPUs (AMD EPYC)"}, {"method": "PBE0", "program": "our DFT code", "values": {"volume": 16.88, "a": 14.332, "b": 5.622, "c": 14.241}, "minus_measured": {"volume": 0.24, "a": 0.055, "b": 0.025, "c": 0.082}, "volume_above_measured_percent": 1.4, "vCPU_hours": 4.6, "longest_run": "Our DFT code, PBE0 relaxation (68 atoms, 4 k-points, 8 steps): 3.6 min on 32 vCPUs (Intel Xeon)"}, {"method": "r²SCAN0", "program": "our DFT code", "values": {"volume": 16.51, "a": 14.212, "b": 5.591, "c": 14.133}, "minus_measured": {"volume": -0.13, "a": -0.065, "b": -0.006, "c": -0.026}, "volume_above_measured_percent": -0.7, "vCPU_hours": 4.6, "longest_run": "Our DFT code, r²SCAN0 relaxation (68 atoms, 4 k-points, 7 steps): 3.3 min on 32 vCPUs (Intel Xeon)"}, {"method": "r²SCANh", "program": "our DFT code", "values": {"volume": 16.63, "a": 14.243, "b": 5.6, "c": 14.173}, "minus_measured": {"volume": -0.01, "a": -0.034, "b": 0.003, "c": 0.014}, "volume_above_measured_percent": -0.1, "vCPU_hours": 3.4, "longest_run": "Our DFT code, r²SCAN single point (68 atoms, 32 k-points): 2.1 min on 16 vCPUs (Intel Xeon)"}]}, "without_a_value": [{"methods": ["r²SCAN-L in VASP"], "why": "Our set-up doesn't run it."}, {"methods": ["OFR2 in VASP"], "why": "Our set-up doesn't run it."}]}